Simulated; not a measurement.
{"formula": "GaCl3", "space_group": "C2/m", "property": "formation and cohesive energy", "units": {"formation energy": "eV per atom", "cohesive energy": "eV per atom"}, "notes": ["A measured enthalpy of formation is usually for about 298 K, and from the elements in their standard states. It includes zero-point motion and the heat that the compound and its elements take up from 0 K, which a calculated formation energy leaves out.", "The measured volume is a single paper's, mostly at room temperature, and other papers' can differ from it by 1 or 2%.", "The starting structure is a measured one from the Crystallography Open Database, with 8 atoms in the primitive cell.", "A method without structure_from relaxed the crystal itself. Its time sums all of its runs on this crystal, with any search of magnetic orders. A method with structure_from starts from that ground state, whose runs its time leaves out, and so does one with relaxed_again_from, which then relaxes the crystal by its own method. Runs on elements and free atoms, which many crystals share, are mostly left out too. Machines differ, so like runs' times can differ severalfold. K-points are counted before symmetry."], "caution": "Some of these results are doubtful; see the notes after them.", "measured": [{"quantity": "enthalpy of formation", "value": -1.36, "conditions": "at 298 K, taken here to be of the form with space group C2/m", "source": "quoted by Stevanović et al., Physical Review B, 2012"}, {"quantity": "cohesive energy", "value": 3.01, "conditions": "as an enthalpy, which we made from the first enthalpy of formation above and the elements' measured enthalpies of atomisation at 298 K", "source": "for the elements, McBride et al., NASA Glenn Coefficients for Calculating Thermodynamic Properties of Individual Species, 2002; Cox et al., CODATA Key Values for Thermodynamics, 1989", "remark": "Vibrations, and the free atoms' spin–orbit coupling, usually put such a value below the cohesive energy that is calculated without them, most of all with light or with heavy elements."}], "calculated": {"learned potentials": [{"method": "MACE-MPA-0 (a learned potential that was trained on PBE), at its own relaxed structure and not DFT's", "program": "UPET 0.3.1; MACE 0.3.16; ASE 3.30", "values": {"formation energy": -1.114}, "minus_measured": {"formation energy": 0.246}, "vCPU_hours": 0.41, "longest_run": "The learned potentials MACE-MPA-0, PET-MAD, PET-OMat and PET-OMATPES, relaxation in each (40 atoms): 99 s on 4 vCPUs (AMD EPYC)", "time_is_shared_with": ["PET-MAD", "PET-OMATPES", "PET-OMat"]}, {"method": "PET-MAD (a learned potential that was trained on r²SCAN), at its own relaxed structure and not DFT's", "program": "UPET 0.3.1; MACE 0.3.16; ASE 3.30", "values": {"formation energy": -1.315}, "minus_measured": {"formation energy": 0.045}, "vCPU_hours": 0.41, "longest_run": "The learned potentials MACE-MPA-0, PET-MAD, PET-OMat and PET-OMATPES, relaxation in each (40 atoms): 99 s on 4 vCPUs (AMD EPYC)", "time_is_shared_with": ["PET-OMATPES", "PET-OMat", "MACE-MPA-0"]}, {"method": "PET-OMat (a learned potential that was trained on PBE), at its own relaxed structure and not DFT's", "program": "UPET 0.3.1; MACE 0.3.16; ASE 3.30", "values": {"formation energy": -1.102}, "minus_measured": {"formation energy": 0.258}, "vCPU_hours": 0.41, "longest_run": "The learned potentials MACE-MPA-0, PET-MAD, PET-OMat and PET-OMATPES, relaxation in each (40 atoms): 99 s on 4 vCPUs (AMD EPYC)", "time_is_shared_with": ["PET-MAD", "PET-OMATPES", "MACE-MPA-0"]}, {"method": "PET-OMATPES (a learned potential that was trained on r²SCAN), at its own relaxed structure and not DFT's", "program": "UPET 0.3.1; MACE 0.3.16; ASE 3.30", "values": {"formation energy": -1.307}, "minus_measured": {"formation energy": 0.053}, "vCPU_hours": 0.41, "longest_run": "The learned potentials MACE-MPA-0, PET-MAD, PET-OMat and PET-OMATPES, relaxation in each (40 atoms): 99 s on 4 vCPUs (AMD EPYC)", "time_is_shared_with": ["PET-MAD", "PET-OMat", "MACE-MPA-0"]}], "the local density approximation": [{"method": "LDA", "program": "our DFT code", "notes": ["Its PAW files were made for PBE, and in tests two programs' LDA formation energies typically differed by 0.01 eV per atom, and by 0.02 in oxides."], "values": {"formation energy": -1.257}, "minus_measured": {"formation energy": 0.103}, "volume_above_measured_percent": -10.3, "vCPU_hours": 0.081, "longest_run": "Our DFT code, LDA relaxation (8 atoms, 192 k-points, 2 steps): 10 s on 16 vCPUs (Intel Xeon)"}], "GGAs": [{"method": "BLYP", "program": "our DFT code", "caution": "Some of these results are doubtful; see the notes after them.", "values": {"formation energy": -1.165}, "minus_measured": {"formation energy": 0.195}, "volume_above_measured_percent": 347.1, "vCPU_hours": 0.22, "longest_run": "Our DFT code, BLYP relaxation (8 atoms, 48 k-points, 27 steps): 72 s on 4 vCPUs (AMD EPYC)"}, {"method": "PBE", "program": "VASP 6.6.1", "caution": "Some of these results are doubtful; see the notes after them.", "values": {"formation energy": -1.146}, "minus_measured": {"formation energy": 0.214}, "volume_above_measured_percent": 28.4}, {"method": "PBE", "program": "our DFT code", "caution": "Some of these results are doubtful; see the notes after them.", "values": {"formation energy": -1.155}, "minus_measured": {"formation energy": 0.205}, "volume_above_measured_percent": 28.6, "vCPU_hours": 0.054, "longest_run": "Our DFT code, PBE relaxation (8 atoms, 48 k-points, 10 steps): 12 s on 4 vCPUs (AMD EPYC)"}, {"method": "PBEsol", "program": "our DFT code", "values": {"formation energy": -1.151}, "minus_measured": {"formation energy": 0.209}, "volume_above_measured_percent": 8.1, "vCPU_hours": 0.047, "longest_run": "Our DFT code, PBEsol relaxation (8 atoms, 48 k-points, 8 steps): 9 s on 4 vCPUs (AMD EPYC)"}, {"method": "PBEsol", "program": "VASP 6.6.1", "values": {"formation energy": -1.142}, "minus_measured": {"formation energy": 0.218}, "volume_above_measured_percent": 8.2}, {"method": "revPBE", "program": "our DFT code", "caution": "Some of these results are doubtful; see the notes after them.", "values": {"formation energy": -1.135}, "minus_measured": {"formation energy": 0.225}, "volume_above_measured_percent": 86.9, "vCPU_hours": 0.09, "longest_run": "Our DFT code, revPBE relaxation (8 atoms, 48 k-points, 19 steps): 26 s on 4 vCPUs (AMD EPYC)"}, {"method": "RPBE", "program": "our DFT code", "caution": "Some of these results are doubtful; see the notes after them.", "values": {"formation energy": -1.151}, "minus_measured": {"formation energy": 0.209}, "volume_above_measured_percent": 58.0, "vCPU_hours": 0.11, "longest_run": "Our DFT code, RPBE relaxation (8 atoms, 48 k-points, 15 steps): 19 s on 4 vCPUs (AMD EPYC)"}], "GGAs with dispersion forces": [{"method": "BEEF-vdW", "program": "VASP 6.6.1", "values": {"formation energy": -1.247}, "minus_measured": {"formation energy": 0.113}, "volume_above_measured_percent": 12.7}, {"method": "optB86b-vdW", "program": "VASP 6.6.1", "values": {"formation energy": -1.255}, "minus_measured": {"formation energy": 0.105}, "volume_above_measured_percent": -2.0}, {"method": "optB88-vdW", "program": "VASP 6.6.1", "values": {"formation energy": -1.272}, "minus_measured": {"formation energy": 0.088}, "volume_above_measured_percent": -2.1}, {"method": "PBE+D3", "program": "our DFT code", "values": {"formation energy": -1.211}, "minus_measured": {"formation energy": 0.149}, "volume_above_measured_percent": 1.1, "vCPU_hours": 0.1, "longest_run": "Our DFT code, PBE+D3 relaxation (8 atoms, 180 k-points, 2 steps): 17 s on 16 vCPUs (Intel Xeon)"}, {"method": "rev-vdW-DF2", "program": "VASP 6.6.1", "values": {"formation energy": -1.219}, "minus_measured": {"formation energy": 0.141}, "volume_above_measured_percent": -0.8}, {"method": "revPBE+D3", "program": "our DFT code", "values": {"formation energy": -1.207}, "minus_measured": {"formation energy": 0.153}, "volume_above_measured_percent": 0.1, "vCPU_hours": 0.053, "longest_run": "Our DFT code, revPBE+D3 single point with band energies (8 atoms, 48 k-points, bands at 69 k-points): 9 s on 4 vCPUs (AMD EPYC)"}, {"method": "rVV10", "program": "VASP 6.6.1", "values": {"formation energy": -1.232}, "minus_measured": {"formation energy": 0.128}, "volume_above_measured_percent": -3.2}, {"method": "vdW-DF-cx", "program": "VASP 6.6.1", "values": {"formation energy": -1.222}, "minus_measured": {"formation energy": 0.138}, "volume_above_measured_percent": 3.5}, {"method": "vdW-DF2", "program": "VASP 6.6.1", "values": {"formation energy": -1.247}, "minus_measured": {"formation energy": 0.113}, "volume_above_measured_percent": 5.1}, {"method": "vdW-DF3-opt2", "program": "VASP 6.6.1", "values": {"formation energy": -1.238}, "minus_measured": {"formation energy": 0.122}, "volume_above_measured_percent": -3.4}, {"method": "BEEF-vdW, with its ensemble's spread", "program": "VASP 6.6.1", "relaxed_again_from": "r²SCAN+rVV10", "uncertainty_of_the_calculation": {"formation energy": 0.15}, "values": {"formation energy": -1.247}, "minus_measured": {"formation energy": 0.113}}], "meta-GGAs": [{"method": "LAK", "program": "VASP 6.6.1", "values": {"formation energy": -1.426}, "minus_measured": {"formation energy": -0.066}, "volume_above_measured_percent": -2.1}, {"method": "MS2", "program": "VASP 6.6.1", "values": {"formation energy": -1.171}, "minus_measured": {"formation energy": 0.189}, "volume_above_measured_percent": 10.8}, {"method": "revTPSS", "program": "VASP 6.6.1", "notes": ["In our tests this functional took one or more elements, which it isn't run on, to energies that seem too low by over 0.1 eV per atom. A compound could do the same."], "caution": "Some of these results are doubtful; see the notes after them.", "values": {"formation energy": -1.134}, "minus_measured": {"formation energy": 0.226}, "volume_above_measured_percent": 49.3}, {"method": "r²SCAN", "program": "our DFT code", "values": {"formation energy": -1.317, "cohesive energy": 3.0}, "minus_measured": {"formation energy": 0.043, "cohesive energy": -0.01}, "volume_above_measured_percent": 5.9, "vCPU_hours": 0.079, "longest_run": "Our DFT code, r²SCAN relaxation (8 atoms, 162 k-points, 2 steps): 11 s on 16 vCPUs (Intel Xeon)"}, {"method": "r²SCAN", "program": "VASP 6.6.1", "values": {"formation energy": -1.305, "cohesive energy": 2.97}, "minus_measured": {"formation energy": 0.055, "cohesive energy": -0.04}, "volume_above_measured_percent": 6.0}, {"method": "r²SCAN", "program": "ABINIT 10.8.3", "values": {"formation energy": -1.308}, "minus_measured": {"formation energy": 0.052}, "volume_above_measured_percent": 9.3}, {"method": "r²SCAN+D3", "program": "our DFT code", "values": {"formation energy": -1.355}, "minus_measured": {"formation energy": 0.005}, "volume_above_measured_percent": -1.2, "vCPU_hours": 0.076, "longest_run": "Our DFT code, r²SCAN+D3 relaxation (8 atoms, 48 k-points, 7 steps): 10 s on 4 vCPUs (AMD EPYC)"}, {"method": "r²SCAN+D4", "program": "our DFT code", "values": {"formation energy": -1.349}, "minus_measured": {"formation energy": 0.011}, "volume_above_measured_percent": -0.8, "vCPU_hours": 0.052, "longest_run": "Our DFT code, r²SCAN+D4 relaxation (8 atoms, 48 k-points, 7 steps): 10 s on 4 vCPUs (AMD EPYC)"}, {"method": "r²SCAN+rVV10", "program": "our DFT code", "values": {"formation energy": -1.361, "cohesive energy": 3.1}, "minus_measured": {"formation energy": -0.001, "cohesive energy": 0.09}, "volume_above_measured_percent": -3.0, "vCPU_hours": 0.11, "longest_run": "Our DFT code, r²SCAN+rVV10 relaxation (8 atoms, 48 k-points, 8 steps): 14 s on 16 vCPUs (Intel Xeon)"}, {"method": "r²SCAN-L", "program": "VASP 6.6.1", "notes": ["In our tests this functional took one or more elements, which it isn't run on, to energies that seem too low by over 0.1 eV per atom. A compound could do the same."], "values": {"formation energy": -1.252}, "minus_measured": {"formation energy": 0.108}, "volume_above_measured_percent": 1.5}, {"method": "SCAN", "program": "VASP 6.6.1", "values": {"formation energy": -1.29}, "minus_measured": {"formation energy": 0.07}, "volume_above_measured_percent": 2.4}], "hybrid functionals": [{"method": "B3LYP", "program": "our DFT code", "caution": "Some of these results are doubtful; see the notes after them.", "values": {"formation energy": -1.253}, "minus_measured": {"formation energy": 0.107}, "volume_above_measured_percent": 215.3, "vCPU_hours": 0.57, "longest_run": "Our DFT code, B3LYP relaxation (8 atoms, 16 k-points, 20 steps): 79 s on 16 vCPUs (AMD EPYC)"}, {"method": "HSE06", "program": "our DFT code", "caution": "Some of these results are doubtful; see the notes after them.", "values": {"formation energy": -1.242}, "minus_measured": {"formation energy": 0.118}, "volume_above_measured_percent": 24.2, "vCPU_hours": 0.25, "longest_run": "Our DFT code, HSE06 relaxation (8 atoms, 16 k-points, 8 steps): 19 s on 16 vCPUs (AMD EPYC)"}, {"method": "HSE06", "program": "VASP 6.6.1", "caution": "Some of these results are doubtful; see the notes after them.", "values": {"formation energy": -1.227}, "minus_measured": {"formation energy": 0.133}, "volume_above_measured_percent": 25.5}, {"method": "HSE06+D3", "program": "our DFT code", "values": {"formation energy": -1.297}, "minus_measured": {"formation energy": 0.063}, "volume_above_measured_percent": -2.4, "vCPU_hours": 0.21, "longest_run": "Our DFT code, r²SCAN+rVV10 relaxation (8 atoms, 48 k-points, 8 steps): 14 s on 16 vCPUs (Intel Xeon)"}, {"method": "HSEsol", "program": "our DFT code", "values": {"formation energy": -1.24}, "minus_measured": {"formation energy": 0.12}, "volume_above_measured_percent": 8.5, "vCPU_hours": 0.61, "longest_run": "Our DFT code, HSEsol relaxation (8 atoms, 16 k-points, 7 steps): 99 s on 16 vCPUs (AMD EPYC)"}, {"method": "PBE0", "program": "our DFT code", "caution": "Some of these results are doubtful; see the notes after them.", "values": {"formation energy": -1.247}, "minus_measured": {"formation energy": 0.113}, "volume_above_measured_percent": 24.4, "vCPU_hours": 0.5, "longest_run": "Our DFT code, PBE0 relaxation (8 atoms, 16 k-points, 8 steps): 54 s on 16 vCPUs (Intel Xeon)"}, {"method": "r²SCAN0", "program": "our DFT code", "values": {"formation energy": -1.358}, "minus_measured": {"formation energy": 0.002}, "volume_above_measured_percent": 6.0, "vCPU_hours": 0.23, "longest_run": "Our DFT code, r²SCAN0 relaxation (8 atoms, 16 k-points, 5 steps): 23 s on 16 vCPUs (Intel Xeon)"}, {"method": "r²SCANh", "program": "our DFT code", "values": {"formation energy": -1.334}, "minus_measured": {"formation energy": 0.026}, "volume_above_measured_percent": 6.0, "vCPU_hours": 0.42, "longest_run": "Our DFT code, r²SCANh relaxation (8 atoms, 16 k-points, 5 steps): 41 s on 16 vCPUs (Intel Xeon)"}], "the RPA": [{"method": "RPA", "program": "VASP 6.6.1", "structure_from": "r²SCAN+rVV10", "uncertainty_of_the_calculation": {"formation energy": 0.03, "cohesive energy": 0.05}, "notes": ["The RPA's orbitals, r²SCAN's and not PBEsol's, were chosen here partly because they matched measured energies and volumes slightly better, in tests that may have included this crystal."], "values": {"formation energy": -1.3, "cohesive energy": 2.85}, "minus_measured": {"formation energy": 0.06, "cohesive energy": -0.16}}], "quantum Monte Carlo and coupled clusters": [{"method": "diffusion Monte Carlo", "program": "QMCPACK 4.4.0; Quantum ESPRESSO 7.5", "structure_from": "r²SCAN+rVV10", "uncertainty_of_the_calculation": {"cohesive energy": 0.08}, "notes": ["In our tests, compounds of Ga, Ge, In, Sn, Pb and Bi, whose pseudopotentials have the outer d shell in the core, were bound from 0.5 eV too strongly to 1.2 too weakly for each such atom, so the cohesive energy of GaCl₃ may be off by up to 0.30 eV per atom, beyond its error.", "Spin–orbit coupling, which is left out, lowers the free atoms by about 0.05 eV per atom, by measured or calculated levels, so the cohesive energy of GaCl₃ is too high by up to about that much, here and in a functional alike."], "values": {"cohesive energy": 3.17}, "minus_measured": {"cohesive energy": 0.16}}]}, "without_a_value": [{"methods": ["AM05 in VASP"], "why": "It ran, and gave no value of this that we count. Its report says: Elemental Cl couldn't be calculated in AM05, so there is no formation energy."}, {"methods": ["OFR2 in VASP"], "why": "Our set-up doesn't run it."}, {"methods": ["AFQMC on cohesion"], "why": "Our set-up doesn't run it: The RPA that corrects AFQMC could outlast the 20 hours that a run is given here. That limit goes by the cell's volume and electrons, the number of its symmetry operations, and an estimate of its k-mesh, which changes in steps, so that a slightly larger cell can be within it. It is reached sooner with the d shell of Ga."}], "notes_on_the_results": {"notes_on_several_methods": [{"methods": ["BLYP", "revPBE", "RPBE", "B3LYP"], "note": "Its relaxation moved far from the starting structure, so its bonding may differ from the real crystal's."}, {"methods": ["BLYP", "PBE", "revPBE", "RPBE", "revTPSS", "B3LYP", "HSE06", "PBE0"], "note": "Its layers, chains or molecules are all but unbound in this functional, so its volume probably depends on where the relaxation stopped."}]}}